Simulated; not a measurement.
{"formula": "ZrMo2", "space_group": "Fd-3m", "property": "cell", "units": {"volume": "Å³ per atom", "a": "Å"}, "notes": ["The measured volume is a single paper's, mostly at room temperature, and other papers' can differ from it by 1 or 2%.", "A calculated cell leaves out zero-point and thermal expansion, unless its method names them.", "The starting structure is a measured one from the Crystallography Open Database, with 6 atoms in the primitive cell.", "Each ground state has the lowest of a few collinear magnetic orders, which needn't be the real crystal's.", "A method without structure_from relaxed the crystal itself. Its time sums all of its runs on this crystal, with any search of magnetic orders. A method with structure_from starts from that ground state, whose runs its time leaves out, and so does one with relaxed_again_from, which then relaxes the crystal by its own method. Runs on elements and free atoms, which many crystals share, are mostly left out too. Machines differ, so like runs' times can differ severalfold. K-points are counted before symmetry."], "measured": [{"quantity": "volume", "value": 18.2, "conditions": "at an unlisted temperature", "source": "Rapp, Journal of the Less-Common Metals 21, 27, 1970; COD 1522745"}, {"quantity": "a", "value": 7.587, "conditions": "at an unlisted temperature", "source": "Rapp, Journal of the Less-Common Metals 21, 27, 1970; COD 1522745"}], "calculated": {"learned potentials": [{"method": "MACE-MPA-0 (a learned potential that was trained on PBE), at its own relaxed structure and not DFT's", "program": "UPET 0.3.1; MACE 0.3.16; ASE 3.30", "calculation": "a look by learned potentials", "values": {"volume": 18.33}, "minus_measured": {"volume": 0.13}, "vCPU_hours": 0.21, "longest_run": "The learned potentials MACE-MPA-0, PET-MAD, PET-OMat and PET-OMATPES, relaxation in each (1 atom): 24 s on 4 vCPUs (AMD EPYC)", "time_is_shared_with": ["PET-MAD", "PET-OMATPES", "PET-OMat"]}, {"method": "PET-MAD (a learned potential that was trained on r²SCAN), at its own relaxed structure and not DFT's", "program": "UPET 0.3.1; MACE 0.3.16; ASE 3.30", "calculation": "a look by learned potentials", "values": {"volume": 18.36}, "minus_measured": {"volume": 0.16}, "vCPU_hours": 0.21, "longest_run": "The learned potentials MACE-MPA-0, PET-MAD, PET-OMat and PET-OMATPES, relaxation in each (1 atom): 24 s on 4 vCPUs (AMD EPYC)", "time_is_shared_with": ["PET-OMATPES", "PET-OMat", "MACE-MPA-0"]}, {"method": "PET-OMat (a learned potential that was trained on PBE), at its own relaxed structure and not DFT's", "program": "UPET 0.3.1; MACE 0.3.16; ASE 3.30", "calculation": "a look by learned potentials", "values": {"volume": 18.39}, "minus_measured": {"volume": 0.19}, "vCPU_hours": 0.21, "longest_run": "The learned potentials MACE-MPA-0, PET-MAD, PET-OMat and PET-OMATPES, relaxation in each (1 atom): 24 s on 4 vCPUs (AMD EPYC)", "time_is_shared_with": ["PET-MAD", "PET-OMATPES", "MACE-MPA-0"]}, {"method": "PET-OMATPES (a learned potential that was trained on r²SCAN), at its own relaxed structure and not DFT's", "program": "UPET 0.3.1; MACE 0.3.16; ASE 3.30", "calculation": "a look by learned potentials", "values": {"volume": 18.3}, "minus_measured": {"volume": 0.1}, "vCPU_hours": 0.21, "longest_run": "The learned potentials MACE-MPA-0, PET-MAD, PET-OMat and PET-OMATPES, relaxation in each (1 atom): 24 s on 4 vCPUs (AMD EPYC)", "time_is_shared_with": ["PET-MAD", "PET-OMat", "MACE-MPA-0"]}], "the local density approximation": [{"method": "LDA", "program": "our DFT code", "values": {"volume": 17.47, "a": 7.484}, "minus_measured": {"volume": -0.73, "a": -0.103}, "volume_above_measured_percent": -4.0, "magnetic_order": "none", "vCPU_hours": 0.024, "longest_run": "Our DFT code, LDA relaxation (6 atoms, 7×7×7 k-mesh, 4 steps): 6 s on 4 vCPUs (AMD EPYC)"}], "GGAs": [{"method": "BLYP", "program": "our DFT code", "values": {"volume": 19.03, "a": 7.701}, "minus_measured": {"volume": 0.83, "a": 0.114}, "volume_above_measured_percent": 4.6, "magnetic_order": "none", "vCPU_hours": 0.028, "longest_run": "Our DFT code, BLYP relaxation (6 atoms, 7×7×7 k-mesh, 6 steps): 7 s on 4 vCPUs (AMD EPYC)"}, {"method": "PBE", "program": "VASP 6.6.1", "values": {"volume": 18.35, "a": 7.609}, "minus_measured": {"volume": 0.15, "a": 0.022}, "volume_above_measured_percent": 0.9, "magnetic_order": "none"}, {"method": "PBE", "program": "our DFT code", "values": {"volume": 18.38, "a": 7.613}, "minus_measured": {"volume": 0.18, "a": 0.026}, "volume_above_measured_percent": 1.0, "magnetic_order": "none", "vCPU_hours": 0.026, "longest_run": "Our DFT code, PBE relaxation (6 atoms, 7×7×7 k-mesh, 4 steps): 5 s on 4 vCPUs (AMD EPYC)"}, {"method": "PBEsol", "program": "our DFT code", "values": {"volume": 17.82, "a": 7.534}, "minus_measured": {"volume": -0.38, "a": -0.053}, "volume_above_measured_percent": -2.1, "magnetic_order": "none", "vCPU_hours": 0.026, "longest_run": "Our DFT code, PBEsol relaxation (6 atoms, 7×7×7 k-mesh, 5 steps): 7 s on 4 vCPUs (AMD EPYC)"}, {"method": "PBEsol", "program": "VASP 6.6.1", "values": {"volume": 17.79, "a": 7.53}, "minus_measured": {"volume": -0.41, "a": -0.057}, "volume_above_measured_percent": -2.2, "magnetic_order": "none"}, {"method": "revPBE", "program": "our DFT code", "values": {"volume": 18.59, "a": 7.641}, "minus_measured": {"volume": 0.39, "a": 0.054}, "volume_above_measured_percent": 2.2, "magnetic_order": "none", "vCPU_hours": 0.033, "longest_run": "Our DFT code, revPBE relaxation (6 atoms, 7×7×7 k-mesh, 5 steps): 9 s on 4 vCPUs (Intel Xeon)"}, {"method": "RPBE", "program": "our DFT code", "values": {"volume": 18.67, "a": 7.653}, "minus_measured": {"volume": 0.47, "a": 0.066}, "volume_above_measured_percent": 2.6, "magnetic_order": "none", "vCPU_hours": 0.029, "longest_run": "Our DFT code, RPBE relaxation (6 atoms, 7×7×7 k-mesh, 5 steps): 7 s on 4 vCPUs (AMD EPYC)"}, {"method": "PBEsol, at 300 K with vibrations, on the crystal relaxed again in that", "program": "Our DFT code; the learned potential PET-OMAD; the learned potential PET-MAD; the learned potential PET-OMat", "relaxed_again_from": "r²SCAN", "calculation": "quasi-harmonic phonons", "notes": ["Learned potentials only chose its wavevectors and screened its stability."], "values": {"volume": 17.91}, "details": {"volume": "and 17.82 without them"}, "minus_measured": {"volume": -0.29}, "vCPU_hours": 1.3, "longest_run": "Our DFT code, PBEsol single point (24 atoms, 80 k-points): 37 s on 16 vCPUs (Intel Xeon)"}], "GGAs with dispersion forces": [{"method": "BEEF-vdW", "program": "VASP 6.6.1", "values": {"volume": 18.43, "a": 7.62}, "minus_measured": {"volume": 0.23, "a": 0.033}, "volume_above_measured_percent": 1.3, "magnetic_order": "none"}, {"method": "optB86b-vdW", "program": "VASP 6.6.1", "values": {"volume": 18.04, "a": 7.565}, "minus_measured": {"volume": -0.16, "a": -0.022}, "volume_above_measured_percent": -0.9, "magnetic_order": "none"}, {"method": "optB88-vdW", "program": "VASP 6.6.1", "values": {"volume": 18.28, "a": 7.599}, "minus_measured": {"volume": 0.08, "a": 0.012}, "volume_above_measured_percent": 0.5, "magnetic_order": "none"}, {"method": "PBE+D3", "program": "our DFT code", "values": {"volume": 17.83, "a": 7.536}, "minus_measured": {"volume": -0.37, "a": -0.051}, "volume_above_measured_percent": -2.0, "magnetic_order": "none", "vCPU_hours": 0.032, "longest_run": "Our DFT code, PBE+D3 relaxation (6 atoms, 7×7×7 k-mesh, 5 steps): 9 s on 4 vCPUs (Intel Xeon)"}, {"method": "rev-vdW-DF2", "program": "VASP 6.6.1", "values": {"volume": 18.07, "a": 7.57}, "minus_measured": {"volume": -0.13, "a": -0.017}, "volume_above_measured_percent": -0.7, "magnetic_order": "none"}, {"method": "revPBE+D3", "program": "our DFT code", "values": {"volume": 17.56, "a": 7.498}, "minus_measured": {"volume": -0.64, "a": -0.089}, "volume_above_measured_percent": -3.5, "magnetic_order": "none", "vCPU_hours": 0.032, "longest_run": "Our DFT code, revPBE+D3 relaxation (6 atoms, 7×7×7 k-mesh, 6 steps): 10 s on 4 vCPUs (Intel Xeon)"}, {"method": "rVV10", "program": "VASP 6.6.1", "values": {"volume": 18.75, "a": 7.663}, "minus_measured": {"volume": 0.55, "a": 0.076}, "volume_above_measured_percent": 3.0, "magnetic_order": "none"}, {"method": "vdW-DF-cx", "program": "VASP 6.6.1", "values": {"volume": 17.87, "a": 7.541}, "minus_measured": {"volume": -0.33, "a": -0.046}, "volume_above_measured_percent": -1.8, "magnetic_order": "none"}, {"method": "vdW-DF2", "program": "VASP 6.6.1", "values": {"volume": 19.42, "a": 7.754}, "minus_measured": {"volume": 1.22, "a": 0.167}, "volume_above_measured_percent": 6.7, "magnetic_order": "none"}, {"method": "vdW-DF3-opt2", "program": "VASP 6.6.1", "values": {"volume": 18.02, "a": 7.563}, "minus_measured": {"volume": -0.18, "a": -0.024}, "volume_above_measured_percent": -1.0, "magnetic_order": "none"}], "meta-GGAs": [{"method": "LAK", "program": "VASP 6.6.1", "values": {"volume": 18.99, "a": 7.695}, "minus_measured": {"volume": 0.79, "a": 0.108}, "volume_above_measured_percent": 4.3, "magnetic_order": "none"}, {"method": "MS2", "program": "VASP 6.6.1", "values": {"volume": 18.05, "a": 7.566}, "minus_measured": {"volume": -0.15, "a": -0.021}, "volume_above_measured_percent": -0.8, "magnetic_order": "none"}, {"method": "OFR2", "program": "VASP 6.6.1", "values": {"volume": 17.99, "a": 7.558}, "minus_measured": {"volume": -0.21, "a": -0.029}, "volume_above_measured_percent": -1.1, "magnetic_order": "none"}, {"method": "revTPSS", "program": "VASP 6.6.1", "values": {"volume": 17.96, "a": 7.554}, "minus_measured": {"volume": -0.24, "a": -0.033}, "volume_above_measured_percent": -1.3, "magnetic_order": "none"}, {"method": "r²SCAN", "program": "our DFT code", "values": {"volume": 18.27, "a": 7.597}, "minus_measured": {"volume": 0.07, "a": 0.01}, "volume_above_measured_percent": 0.4, "magnetic_order": "none", "vCPU_hours": 0.082, "longest_run": "Our DFT code, r²SCAN single point (6 atoms, 7×7×7 k-mesh, spin-polarised, light settings): 24 s on 4 vCPUs (Intel Xeon Platinum 8175M)"}, {"method": "r²SCAN", "program": "VASP 6.6.1", "values": {"volume": 18.23, "a": 7.592}, "minus_measured": {"volume": 0.03, "a": 0.005}, "volume_above_measured_percent": 0.2, "magnetic_order": "none"}, {"method": "r²SCAN", "program": "ABINIT 10.8.3", "values": {"volume": 18.27, "a": 7.597}, "minus_measured": {"volume": 0.07, "a": 0.01}, "volume_above_measured_percent": 0.4, "magnetic_order": "none"}, {"method": "r²SCAN+D3", "program": "our DFT code", "values": {"volume": 18.02, "a": 7.563}, "minus_measured": {"volume": -0.18, "a": -0.024}, "volume_above_measured_percent": -1.0, "magnetic_order": "none", "vCPU_hours": 0.056, "longest_run": "Our DFT code, r²SCAN+D3 relaxation (6 atoms, 7×7×7 k-mesh, 5 steps): 13 s on 4 vCPUs (Intel Xeon)"}, {"method": "r²SCAN+D4", "program": "our DFT code", "values": {"volume": 18.17, "a": 7.583}, "minus_measured": {"volume": -0.03, "a": -0.004}, "volume_above_measured_percent": -0.2, "magnetic_order": "none", "vCPU_hours": 0.042, "longest_run": "Our DFT code, r²SCAN+D4 relaxation (6 atoms, 7×7×7 k-mesh, 5 steps): 11 s on 4 vCPUs (AMD EPYC)"}, {"method": "r²SCAN+rVV10", "program": "our DFT code", "values": {"volume": 18.14, "a": 7.579}, "minus_measured": {"volume": -0.06, "a": -0.008}, "volume_above_measured_percent": -0.3, "magnetic_order": "none", "vCPU_hours": 0.073, "longest_run": "Our DFT code, r²SCAN+rVV10 relaxation (6 atoms, 7×7×7 k-mesh, 5 steps): 20 s on 4 vCPUs (AMD EPYC)"}, {"method": "r²SCAN-L", "program": "VASP 6.6.1", "values": {"volume": 18.34, "a": 7.607}, "minus_measured": {"volume": 0.14, "a": 0.02}, "volume_above_measured_percent": 0.8, "magnetic_order": "none"}, {"method": "SCAN", "program": "VASP 6.6.1", "values": {"volume": 18.11, "a": 7.575}, "minus_measured": {"volume": -0.09, "a": -0.012}, "volume_above_measured_percent": -0.5, "magnetic_order": "none"}, {"method": "r²SCAN, at 300 K with vibrations", "program": "Our DFT code; the learned potential PET-OMAD; the learned potential PET-MAD; the learned potential PET-OMat", "structure_from": "r²SCAN", "calculation": "quasi-harmonic phonons", "notes": ["Learned potentials only chose its wavevectors and screened its stability."], "values": {"volume": 18.37}, "details": {"volume": "and 18.27 without them"}, "minus_measured": {"volume": 0.17}, "vCPU_hours": 2.4, "longest_run": "Our DFT code, r²SCAN single point (24 atoms, 72 k-points): 61 s on 16 vCPUs (Intel Xeon)"}], "hybrid functionals": [{"method": "B3LYP", "program": "our DFT code", "values": {"volume": 18.57, "a": 7.639}, "minus_measured": {"volume": 0.37, "a": 0.052}, "volume_above_measured_percent": 2.1, "magnetic_order": "ferromagnetic, too faint to trust", "vCPU_hours": 1.2, "longest_run": "Our DFT code, B3LYP relaxation (6 atoms, 5×5×5 k-mesh, spin-polarised, 5 steps): 1.9 min on 16 vCPUs (AMD EPYC)"}, {"method": "HSE06", "program": "our DFT code", "values": {"volume": 18.01, "a": 7.561}, "minus_measured": {"volume": -0.19, "a": -0.026}, "volume_above_measured_percent": -1.0, "magnetic_order": "none", "vCPU_hours": 0.61, "longest_run": "Our DFT code, HSE06 relaxation (6 atoms, 5×5×5 k-mesh, 5 steps): 50 s on 16 vCPUs (Intel Xeon)"}, {"method": "HSE06", "program": "VASP 6.6.1", "values": {"volume": 17.92, "a": 7.549}, "minus_measured": {"volume": -0.28, "a": -0.038}, "volume_above_measured_percent": -1.5, "magnetic_order": "ferromagnetic, too faint to trust"}, {"method": "HSE06+D3", "program": "our DFT code", "values": {"volume": 17.29, "a": 7.459}, "minus_measured": {"volume": -0.91, "a": -0.128}, "volume_above_measured_percent": -5.0, "magnetic_order": "none", "vCPU_hours": 0.61, "longest_run": "Our DFT code, HSE06+D3 relaxation (6 atoms, 5×5×5 k-mesh, 6 steps): 52 s on 16 vCPUs (AMD EPYC)"}, {"method": "HSEsol", "program": "our DFT code", "values": {"volume": 17.67, "a": 7.513}, "minus_measured": {"volume": -0.53, "a": -0.074}, "volume_above_measured_percent": -2.9, "magnetic_order": "none", "vCPU_hours": 0.78, "longest_run": "Our DFT code, HSEsol relaxation (6 atoms, 5×5×5 k-mesh, 5 steps): 50 s on 16 vCPUs (AMD EPYC)"}, {"method": "PBE0", "program": "our DFT code", "values": {"volume": 18.03, "a": 7.564}, "minus_measured": {"volume": -0.17, "a": -0.023}, "volume_above_measured_percent": -0.9, "magnetic_order": "ferromagnetic, too faint to trust", "vCPU_hours": 1.0, "longest_run": "Our DFT code, PBE0 relaxation (6 atoms, 5×5×5 k-mesh, spin-polarised, 5 steps): 85 s on 16 vCPUs (AMD EPYC)"}, {"method": "r²SCAN0", "program": "our DFT code", "values": {"volume": 18.0, "a": 7.56}, "minus_measured": {"volume": -0.2, "a": -0.027}, "volume_above_measured_percent": -1.1, "magnetic_order": "ferromagnetic, too faint to trust", "vCPU_hours": 1.3, "longest_run": "Our DFT code, r²SCAN0 relaxation (6 atoms, 5×5×5 k-mesh, spin-polarised, 5 steps): 1.9 min on 16 vCPUs (AMD EPYC)"}, {"method": "r²SCANh", "program": "our DFT code", "values": {"volume": 18.15, "a": 7.58}, "minus_measured": {"volume": -0.05, "a": -0.007}, "volume_above_measured_percent": -0.3, "magnetic_order": "ferromagnetic, too faint to trust", "vCPU_hours": 0.89, "longest_run": "Our DFT code, r²SCANh relaxation (6 atoms, 5×5×5 k-mesh, spin-polarised, 4 steps): 87 s on 16 vCPUs (AMD EPYC)"}]}, "without_a_value": [{"methods": ["AM05 in VASP"], "why": "It gave no result. The electrons did not reach self-consistency."}, {"methods": ["PBE+U in our DFT code"], "why": "Our set-up doesn't run it: PBE+U's Hubbard U and elements' energies were fitted to oxides, and don't hold in an alloy."}, {"methods": ["AFQMC on the volume, on r²SCAN in our DFT code"], "why": "Our set-up doesn't run it: As it's set up here, AFQMC walks closed shells at one k-point, so it takes only an insulator without moments, and this crystal isn't one."}]}